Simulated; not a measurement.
{"formula": "Si", "space_group": "Fd-3m", "property": "thermal expansion", "units": {"linear thermal expansion": "10⁻⁶/K"}, "notes": ["The starting structure is a measured one from the Crystallography Open Database, with 2 atoms in the primitive cell.", "A method without structure_from relaxed the crystal itself. Its time sums all of its runs on this crystal, with any search of magnetic orders. A method with structure_from starts from that ground state, whose runs its time leaves out, and so does one with relaxed_again_from, which then relaxes the crystal by its own method. Runs on elements and free atoms, which many crystals share, are mostly left out too. Machines differ, so like runs' times can differ severalfold. K-points are counted before symmetry."], "notes_on_several_methods": [{"methods": "all", "note": "This first-order formula was chosen here over the full quasi-harmonic one because it matched measured expansions better, and this crystal may have been among those compared."}], "measured": [{"quantity": "linear thermal expansion", "value": 2.62, "conditions": "at 300 K", "source": "quoted by Adachi, Properties of Semiconductor Alloys, 2009"}, {"quantity": "Grüneisen parameter", "value": 0.466, "conditions": "at room temperature, from expansion, elasticity and heat capacity", "source": "assessed by Childs, Aerospace Report TR-2002(8565)-7, 2002"}], "calculated": {"learned potentials": [{"method": "PET-MAD, quasi-harmonic to first order, on a structure that the potential relaxed and DFT didn't, at 300 K", "program": "the learned potential PET-MAD", "relaxed_again_from": "r²SCAN", "calculation": "quasi-harmonic phonons in a learned potential", "values": {"linear thermal expansion": 4.17, "Grüneisen parameter": 0.658}, "minus_measured": {"linear thermal expansion": 1.55, "Grüneisen parameter": 0.192}, "vCPU_hours": 0.063, "longest_run": "The learned potential PET-MAD, relaxation, and quasi-harmonic phonons in supercells (2-atom unit cell): 44 s on 4 vCPUs (AMD EPYC)"}, {"method": "PET-OMAD, quasi-harmonic to first order, on a structure that the potential relaxed and DFT didn't, at 300 K", "program": "the learned potential PET-OMAD", "relaxed_again_from": "r²SCAN", "calculation": "quasi-harmonic phonons in a learned potential", "values": {"linear thermal expansion": 2.31, "Grüneisen parameter": 0.363}, "minus_measured": {"linear thermal expansion": -0.31, "Grüneisen parameter": -0.103}, "vCPU_hours": 0.052, "longest_run": "The learned potential PET-OMAD, relaxation, and quasi-harmonic phonons in supercells (2-atom unit cell): 33 s on 4 vCPUs (AMD EPYC)"}, {"method": "PET-OMat, quasi-harmonic to first order, on a structure that the potential relaxed and DFT didn't, at 300 K", "program": "the learned potential PET-OMat", "relaxed_again_from": "r²SCAN", "calculation": "quasi-harmonic phonons in a learned potential", "values": {"linear thermal expansion": 2.38, "Grüneisen parameter": 0.376}, "minus_measured": {"linear thermal expansion": -0.24, "Grüneisen parameter": -0.09}, "vCPU_hours": 0.056, "longest_run": "The learned potential PET-OMat, relaxation, and quasi-harmonic phonons in supercells (2-atom unit cell): 38 s on 4 vCPUs (AMD EPYC)"}], "GGAs": [{"method": "PBEsol, quasi-harmonic to first order, at 300 K, on the crystal relaxed again in that", "program": "The DFT code; the learned potential PET-OMAD; the learned potential PET-MAD; the learned potential PET-OMat", "relaxed_again_from": "r²SCAN", "calculation": "quasi-harmonic phonons", "notes": ["Learned potentials only chose its wavevectors and screened its stability."], "values": {"linear thermal expansion": 2.36, "Grüneisen parameter": 0.396}, "minus_measured": {"linear thermal expansion": -0.26, "Grüneisen parameter": -0.07}, "vCPU_hours": 0.96, "longest_run": "PBEsol single point (12 atoms, 294 k-points): 16 s on 16 vCPUs (Intel Xeon)"}], "meta-GGAs": [{"method": "r²SCAN, quasi-harmonic to first order, at 300 K", "program": "The DFT code; the learned potential PET-OMAD; the learned potential PET-MAD; the learned potential PET-OMat", "structure_from": "r²SCAN", "calculation": "quasi-harmonic phonons", "notes": ["Learned potentials only chose its wavevectors and screened its stability."], "values": {"linear thermal expansion": 2.85, "Grüneisen parameter": 0.503}, "minus_measured": {"linear thermal expansion": 0.23, "Grüneisen parameter": 0.037}, "vCPU_hours": 2.1, "longest_run": "r²SCAN single point (12 atoms, 216 k-points): 48 s on 16 vCPUs (Intel Xeon)"}]}}